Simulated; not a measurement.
{"formula": "EuRu4Sb12", "space_group": "Im-3", "property": "magnetic order and moments", "units": {}, "notes": ["A real order can be non-collinear, or repeat over a longer distance than any of the few arrangements that are calculated.", "The starting structure is a calculated one from the Materials Project, with 17 atoms in the primitive cell.", "Each ground state has the lowest of a few collinear magnetic orders, which needn't be the real crystal's.", "A method without structure_from relaxed the crystal itself. Its time sums all of its runs on this crystal, with any search of magnetic orders. A method with structure_from starts from that ground state, whose runs its time leaves out, and so does one with relaxed_again_from, which then relaxes the crystal by its own method. Runs on elements and free atoms, which many crystals share, are mostly left out too. Machines differ, so like runs' times can differ severalfold. K-points are counted before symmetry."], "measured": [{"quantity": "magnetic order of Eu", "value": "ferromagnetic", "conditions": "of the Eu moments, by magnetisation measurements, on a single crystal, at low temperature", "source": "Bauer et al., Journal of Physics: Condensed Matter, 2004"}], "calculated": {"the local density approximation": [{"method": "LDA, among collinear orders", "program": "our DFT code", "qualified_as": {"magnetic order of Eu": "undecided"}, "values": {"magnetic order of Eu": "ferromagnetic"}, "vCPU_hours": 0.62, "longest_run": "Our DFT code, LDA single point (17 atoms, 128 k-points, spin-polarised, light settings): 56 s on 4 vCPUs (Intel Xeon)"}], "GGAs": [{"method": "BLYP, among collinear orders", "program": "our DFT code", "qualified_as": {"magnetic order of Eu": "undecided"}, "values": {"magnetic order of Eu": "ferromagnetic"}, "vCPU_hours": 0.7, "longest_run": "Our DFT code, BLYP single point (17 atoms, 6×6×6 k-mesh, spin-polarised): 50 s on 4 vCPUs (Intel Xeon)"}, {"method": "PBE, among collinear orders", "program": "our DFT code", "qualified_as": {"magnetic order of Eu": "undecided"}, "values": {"magnetic order of Eu": "ferromagnetic"}, "vCPU_hours": 0.59, "longest_run": "Our DFT code, PBE single point (34 atoms, 64 k-points, spin-polarised, light settings): 38 s on 16 vCPUs (Intel Xeon)"}, {"method": "PBEsol, among collinear orders", "program": "our DFT code", "qualified_as": {"magnetic order of Eu": "undecided"}, "values": {"magnetic order of Eu": "ferromagnetic"}, "vCPU_hours": 0.95, "longest_run": "Our DFT code, PBEsol single point (34 atoms, 64 k-points, spin-polarised, light settings): 82 s on 16 vCPUs (AMD EPYC)"}, {"method": "revPBE, among collinear orders", "program": "our DFT code", "qualified_as": {"magnetic order of Eu": "undecided"}, "values": {"magnetic order of Eu": "ferromagnetic"}, "vCPU_hours": 0.52, "longest_run": "Our DFT code, revPBE single point (17 atoms, 6×6×6 k-mesh, spin-polarised): 43 s on 4 vCPUs (Intel Xeon)"}, {"method": "RPBE, among collinear orders", "program": "our DFT code", "qualified_as": {"magnetic order of Eu": "undecided"}, "values": {"magnetic order of Eu": "ferromagnetic"}, "vCPU_hours": 0.56, "longest_run": "Our DFT code, RPBE single point (34 atoms, 108 k-points, spin-polarised): 35 s on 16 vCPUs (AMD EPYC)"}], "GGAs with dispersion forces": [{"method": "PBE+D3, among collinear orders", "program": "our DFT code", "qualified_as": {"magnetic order of Eu": "undecided"}, "values": {"magnetic order of Eu": "ferromagnetic"}, "vCPU_hours": 0.52, "longest_run": "Our DFT code, PBE+D3 single point (34 atoms, 64 k-points, spin-polarised, light settings): 38 s on 16 vCPUs (Intel Xeon)"}, {"method": "revPBE+D3, among collinear orders", "program": "our DFT code", "qualified_as": {"magnetic order of Eu": "undecided"}, "values": {"magnetic order of Eu": "antiferromagnetic"}, "vCPU_hours": 0.76, "longest_run": "Our DFT code, revPBE+D3 single point with band energies (34 atoms, 128 k-points, bands at 32 k-points, spin-polarised): 44 s on 16 vCPUs (AMD EPYC)"}], "meta-GGAs": [{"method": "LAK, among collinear orders", "program": "VASP 6.6.1", "qualified_as": {"magnetic order of Eu": "undecided"}, "values": {"magnetic order of Eu": "ferromagnetic"}}, {"method": "r²SCAN+D3, among collinear orders", "program": "our DFT code", "qualified_as": {"magnetic order of Eu": "undecided"}, "values": {"magnetic order of Eu": "ferromagnetic"}, "vCPU_hours": 0.9, "longest_run": "Our DFT code, r²SCAN+D3 single point with band energies (17 atoms, 6×6×6 k-mesh, bands at 35 k-points, spin-polarised): 41 s on 16 vCPUs (Intel Xeon)"}, {"method": "r²SCAN+D4, among collinear orders", "program": "our DFT code", "qualified_as": {"magnetic order of Eu": "undecided"}, "values": {"magnetic order of Eu": "ferromagnetic"}, "vCPU_hours": 0.96, "longest_run": "Our DFT code, r²SCAN+D4 single point (34 atoms, 64 k-points, spin-polarised, light settings): 95 s on 16 vCPUs (Intel Xeon)"}, {"method": "r²SCAN+rVV10, among collinear orders", "program": "our DFT code", "qualified_as": {"magnetic order of Eu": "undecided"}, "values": {"magnetic order of Eu": "ferromagnetic"}, "vCPU_hours": 0.93, "longest_run": "Our DFT code, r²SCAN+rVV10 single point with band energies (17 atoms, 6×6×6 k-mesh, bands at 35 k-points, spin-polarised): 41 s on 16 vCPUs (Intel Xeon)"}, {"method": "r²SCAN, among collinear orders", "program": "our DFT code", "qualified_as": {"magnetic order of Eu": "undecided"}, "values": {"magnetic order of Eu": "ferromagnetic"}, "vCPU_hours": 0.98, "longest_run": "Our DFT code, r²SCAN single point (17 atoms, 108 k-points, spin-polarised, light settings): 72 s on 4 vCPUs (Intel Xeon)"}], "hybrid functionals": [{"method": "B3LYP, among a few collinear orders from r²SCAN's search", "program": "our DFT code", "qualified_as": {"magnetic order of Eu": "undecided"}, "values": {"magnetic order of Eu": "ferromagnetic"}, "vCPU_hours": 7.4, "longest_run": "Our DFT code, B3LYP relaxation (17 atoms, 2×2×2 k-mesh, spin-polarised, 5 steps): 6.2 min on 16 vCPUs (Intel Xeon)"}, {"method": "HSE06+D3, among a few collinear orders from r²SCAN's search", "program": "our DFT code", "qualified_as": {"magnetic order of Eu": "undecided"}, "values": {"magnetic order of Eu": "ferromagnetic"}, "vCPU_hours": 5.6, "longest_run": "Our DFT code, HSE06+D3 relaxation (17 atoms, 2×2×2 k-mesh, spin-polarised, 6 steps): 6.3 min on 16 vCPUs (Intel Xeon)"}, {"method": "HSE06, among a few collinear orders from r²SCAN's search", "program": "our DFT code", "qualified_as": {"magnetic order of Eu": "undecided"}, "values": {"magnetic order of Eu": "ferromagnetic"}, "vCPU_hours": 5.9, "longest_run": "Our DFT code, HSE06 single point (17 atoms, 2×2×2 k-mesh, spin-polarised): 4.0 min on 16 vCPUs (AMD EPYC)"}, {"method": "HSEsol, among a few collinear orders from r²SCAN's search", "program": "our DFT code", "qualified_as": {"magnetic order of Eu": "undecided"}, "values": {"magnetic order of Eu": "ferromagnetic"}, "vCPU_hours": 16, "longest_run": "Our DFT code, HSEsol relaxation (34 atoms, 4 k-points, spin-polarised, 7 steps): 19 min on 32 vCPUs (Intel Xeon)"}, {"method": "PBE0, among a few collinear orders from r²SCAN's search", "program": "our DFT code", "qualified_as": {"magnetic order of Eu": "undecided"}, "values": {"magnetic order of Eu": "ferromagnetic"}, "vCPU_hours": 6.9, "longest_run": "Our DFT code, PBE0 relaxation (17 atoms, 2×2×2 k-mesh, spin-polarised, 6 steps): 6.2 min on 16 vCPUs (Intel Xeon)"}, {"method": "r²SCAN0, among a few collinear orders from r²SCAN's search", "program": "our DFT code", "qualified_as": {"magnetic order of Eu": "undecided"}, "values": {"magnetic order of Eu": "ferromagnetic"}, "vCPU_hours": 5.8, "longest_run": "Our DFT code, r²SCAN0 relaxation (17 atoms, 2×2×2 k-mesh, spin-polarised, 6 steps): 4.5 min on 16 vCPUs (AMD EPYC)"}, {"method": "r²SCANh, among a few collinear orders from r²SCAN's search", "program": "our DFT code", "qualified_as": {"magnetic order of Eu": "undecided"}, "values": {"magnetic order of Eu": "ferromagnetic"}, "vCPU_hours": 4.9, "longest_run": "Our DFT code, r²SCANh relaxation (17 atoms, 2×2×2 k-mesh, spin-polarised, 5 steps): 4.9 min on 16 vCPUs (AMD EPYC)"}]}, "without_a_value": [{"methods": ["SCAN in VASP"], "why": "Our set-up doesn't run it."}, {"methods": ["AM05 in VASP", "BEEF-vdW in VASP", "vdW-DF2 in VASP", "rev-vdW-DF2 in VASP", "optB86b-vdW in VASP", "optB88-vdW in VASP", "vdW-DF-cx in VASP", "vdW-DF3-opt2 in VASP", "rVV10 in VASP", "r²SCAN in VASP"], "why": "It gave no result. The electrons did not reach self-consistency."}, {"methods": ["revTPSS in VASP"], "why": "Our set-up doesn't run it."}, {"methods": ["MS2 in VASP"], "why": "Our set-up doesn't run it."}, {"methods": ["OFR2 in VASP"], "why": "Our set-up doesn't run it."}]}